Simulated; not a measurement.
{"formula": "CdF2", "space_group": "Fm-3m", "property": "formation and cohesive energy", "units": {"formation energy": "eV per atom", "cohesive energy": "eV per atom"}, "notes": ["A measured enthalpy of formation is usually for about 298 K, and from the elements in their standard states. It includes zero-point motion and the heat that the compound and its elements take up from 0 K, which a calculated formation energy leaves out.", "The measured volume is a single paper's, mostly at room temperature, and other papers' can differ from it by 1 or 2%.", "The starting structure is a measured one from the Crystallography Open Database, with 3 atoms in the primitive cell.", "A method without structure_from relaxed the crystal itself. Its time sums all of its runs on this crystal, with any search of magnetic orders. A method with structure_from starts from that ground state, whose runs its time leaves out, and so does one with relaxed_again_from, which then relaxes the crystal by its own method. Runs on elements and free atoms, which many crystals share, are mostly left out too. Machines differ, so like runs' times can differ severalfold. K-points are counted before symmetry."], "measured": [{"quantity": "enthalpy of formation", "value": -2.42, "conditions": "at 298 K, taken here to be of the form with space group Fm-3m", "source": "quoted by Stevanović et al., Physical Review B, 2012"}, {"quantity": "cohesive energy", "value": 3.35, "conditions": "as an enthalpy, which we made from the first enthalpy of formation above and the elements' measured enthalpies of atomisation at 298 K", "source": "for the elements, Cox et al., CODATA Key Values for Thermodynamics, 1989", "remark": "Vibrations, and the free atoms' spin–orbit coupling, usually put such a value below the cohesive energy that is calculated without them, most of all with light or with heavy elements."}], "calculated": {"learned potentials": [{"method": "MACE-MPA-0 (a learned potential that was trained on PBE), at its own relaxed structure and not DFT's", "program": "UPET 0.3.1; MACE 0.3.16; ASE 3.30", "values": {"formation energy": -2.17}, "minus_measured": {"formation energy": 0.25}, "vCPU_hours": 0.23, "longest_run": "The learned potentials MACE-MPA-0, PET-MAD, PET-OMat and PET-OMATPES, relaxation in each (12 atoms): 36 s on 4 vCPUs (AMD EPYC)", "time_is_shared_with": ["PET-MAD", "PET-OMATPES", "PET-OMat"]}, {"method": "PET-MAD (a learned potential that was trained on r²SCAN), at its own relaxed structure and not DFT's", "program": "UPET 0.3.1; MACE 0.3.16; ASE 3.30", "values": {"formation energy": -2.51}, "minus_measured": {"formation energy": -0.09}, "vCPU_hours": 0.23, "longest_run": "The learned potentials MACE-MPA-0, PET-MAD, PET-OMat and PET-OMATPES, relaxation in each (12 atoms): 36 s on 4 vCPUs (AMD EPYC)", "time_is_shared_with": ["PET-OMATPES", "PET-OMat", "MACE-MPA-0"]}, {"method": "PET-OMat (a learned potential that was trained on PBE), at its own relaxed structure and not DFT's", "program": "UPET 0.3.1; MACE 0.3.16; ASE 3.30", "values": {"formation energy": -2.176}, "minus_measured": {"formation energy": 0.244}, "vCPU_hours": 0.23, "longest_run": "The learned potentials MACE-MPA-0, PET-MAD, PET-OMat and PET-OMATPES, relaxation in each (12 atoms): 36 s on 4 vCPUs (AMD EPYC)", "time_is_shared_with": ["PET-MAD", "PET-OMATPES", "MACE-MPA-0"]}, {"method": "PET-OMATPES (a learned potential that was trained on r²SCAN), at its own relaxed structure and not DFT's", "program": "UPET 0.3.1; MACE 0.3.16; ASE 3.30", "values": {"formation energy": -2.483}, "minus_measured": {"formation energy": -0.063}, "vCPU_hours": 0.23, "longest_run": "The learned potentials MACE-MPA-0, PET-MAD, PET-OMat and PET-OMATPES, relaxation in each (12 atoms): 36 s on 4 vCPUs (AMD EPYC)", "time_is_shared_with": ["PET-MAD", "PET-OMat", "MACE-MPA-0"]}], "the local density approximation": [{"method": "LDA", "program": "our DFT code", "notes": ["Its PAW files were made for PBE, and in tests two programs' LDA formation energies typically differed by 0.01 eV per atom, and by 0.02 in oxides."], "values": {"formation energy": -2.357}, "minus_measured": {"formation energy": 0.063}, "volume_above_measured_percent": -5.0, "vCPU_hours": 0.0056, "longest_run": "Our DFT code, LDA single point (3 atoms, 6×6×6 k-mesh, spin-polarised): 1 s on 4 vCPUs (Intel Xeon)"}], "GGAs": [{"method": "BLYP", "program": "our DFT code", "values": {"formation energy": -2.241}, "minus_measured": {"formation energy": 0.179}, "volume_above_measured_percent": 8.3, "vCPU_hours": 0.014, "longest_run": "Our DFT code, BLYP relaxation (3 atoms, 6×6×6 k-mesh, 7 steps): 7 s on 4 vCPUs (Intel Xeon)"}, {"method": "PBE", "program": "VASP 6.6.1", "values": {"formation energy": -2.179}, "minus_measured": {"formation energy": 0.241}, "volume_above_measured_percent": 5.2}, {"method": "PBE", "program": "our DFT code", "values": {"formation energy": -2.175}, "minus_measured": {"formation energy": 0.245}, "volume_above_measured_percent": 5.3, "vCPU_hours": 0.01, "longest_run": "Our DFT code, PBE relaxation (3 atoms, 6×6×6 k-mesh, 5 steps): 3 s on 4 vCPUs (Intel Xeon)"}, {"method": "PBEsol", "program": "our DFT code", "values": {"formation energy": -2.17}, "minus_measured": {"formation energy": 0.25}, "volume_above_measured_percent": -0.3, "vCPU_hours": 0.0078, "longest_run": "Our DFT code, PBEsol single point (3 atoms, 1,024 k-points): 2 s on 4 vCPUs (Intel Xeon)"}, {"method": "PBEsol", "program": "VASP 6.6.1", "values": {"formation energy": -2.174}, "minus_measured": {"formation energy": 0.246}, "volume_above_measured_percent": -0.4}, {"method": "revPBE", "program": "our DFT code", "values": {"formation energy": -2.073}, "minus_measured": {"formation energy": 0.347}, "volume_above_measured_percent": 9.2, "vCPU_hours": 0.012, "longest_run": "Our DFT code, revPBE single point with band energies (3 atoms, 6×6×6 k-mesh, bands at 68 k-points): 3 s on 4 vCPUs (Intel Xeon)"}, {"method": "RPBE", "program": "our DFT code", "values": {"formation energy": -2.089}, "minus_measured": {"formation energy": 0.331}, "volume_above_measured_percent": 10.7, "vCPU_hours": 0.0078, "longest_run": "Our DFT code, RPBE relaxation (3 atoms, 6×6×6 k-mesh, 5 steps): 2 s on 4 vCPUs (Intel Xeon)"}], "GGAs with dispersion forces": [{"method": "BEEF-vdW", "program": "VASP 6.6.1", "values": {"formation energy": -2.313}, "minus_measured": {"formation energy": 0.107}, "volume_above_measured_percent": 7.4}, {"method": "optB86b-vdW", "program": "VASP 6.6.1", "values": {"formation energy": -2.29}, "minus_measured": {"formation energy": 0.13}, "volume_above_measured_percent": 1.7}, {"method": "optB88-vdW", "program": "VASP 6.6.1", "values": {"formation energy": -2.351}, "minus_measured": {"formation energy": 0.069}, "volume_above_measured_percent": 2.6}, {"method": "PBE+D3", "program": "our DFT code", "values": {"formation energy": -2.189}, "minus_measured": {"formation energy": 0.231}, "volume_above_measured_percent": 3.2, "vCPU_hours": 0.0089, "longest_run": "Our DFT code, PBE+D3 single point (3 atoms, 6×6×6 k-mesh, spin-polarised): 2 s on 4 vCPUs (Intel Xeon)"}, {"method": "rev-vdW-DF2", "program": "VASP 6.6.1", "values": {"formation energy": -2.273}, "minus_measured": {"formation energy": 0.147}, "volume_above_measured_percent": 2.1}, {"method": "revPBE+D3", "program": "our DFT code", "values": {"formation energy": -2.103}, "minus_measured": {"formation energy": 0.317}, "volume_above_measured_percent": 5.0, "vCPU_hours": 0.011, "longest_run": "Our DFT code, revPBE+D3 single point with band energies (3 atoms, 6×6×6 k-mesh, bands at 15 k-points): 3 s on 4 vCPUs (Intel Xeon)"}, {"method": "rVV10", "program": "VASP 6.6.1", "values": {"formation energy": -2.334}, "minus_measured": {"formation energy": 0.086}, "volume_above_measured_percent": 4.0}, {"method": "vdW-DF-cx", "program": "VASP 6.6.1", "values": {"formation energy": -2.216}, "minus_measured": {"formation energy": 0.204}, "volume_above_measured_percent": 0.7}, {"method": "vdW-DF2", "program": "VASP 6.6.1", "values": {"formation energy": -2.407}, "minus_measured": {"formation energy": 0.013}, "volume_above_measured_percent": 9.1}, {"method": "vdW-DF3-opt2", "program": "VASP 6.6.1", "values": {"formation energy": -2.299}, "minus_measured": {"formation energy": 0.121}, "volume_above_measured_percent": 1.3}, {"method": "BEEF-vdW, with its ensemble's spread", "program": "VASP 6.6.1", "relaxed_again_from": "r²SCAN", "uncertainty_of_the_calculation": {"formation energy": 0.23}, "values": {"formation energy": -2.313}, "minus_measured": {"formation energy": 0.107}}], "meta-GGAs": [{"method": "LAK", "program": "VASP 6.6.1", "values": {"formation energy": -2.719}, "minus_measured": {"formation energy": -0.299}, "volume_above_measured_percent": 2.7}, {"method": "MS2", "program": "VASP 6.6.1", "values": {"formation energy": -2.14}, "minus_measured": {"formation energy": 0.28}, "volume_above_measured_percent": 0.2}, {"method": "OFR2", "program": "VASP 6.6.1", "notes": ["In our tests this functional took one or more elements, which it isn't run on, to energies that seem too low by over 0.1 eV per atom. A compound could do the same."], "values": {"formation energy": -2.228}, "minus_measured": {"formation energy": 0.192}, "volume_above_measured_percent": -1.1}, {"method": "revTPSS", "program": "VASP 6.6.1", "notes": ["In our tests this functional took one or more elements, which it isn't run on, to energies that seem too low by over 0.1 eV per atom. A compound could do the same."], "values": {"formation energy": -2.138}, "minus_measured": {"formation energy": 0.282}, "volume_above_measured_percent": 1.7}, {"method": "r²SCAN", "program": "our DFT code", "values": {"formation energy": -2.495, "cohesive energy": 3.44}, "minus_measured": {"formation energy": -0.075, "cohesive energy": 0.09}, "volume_above_measured_percent": 0.0, "vCPU_hours": 0.014, "longest_run": "Our DFT code, r²SCAN single point (3 atoms, 1,024 k-points): 4 s on 4 vCPUs (Intel Xeon)"}, {"method": "r²SCAN", "program": "VASP 6.6.1", "values": {"formation energy": -2.498, "cohesive energy": 3.41}, "minus_measured": {"formation energy": -0.078, "cohesive energy": 0.06}, "volume_above_measured_percent": 0.1}, {"method": "r²SCAN", "program": "ABINIT 10.8.3", "notes": ["With this program's PAW files, the formation energies of some oxides, nitrides and fluorides lay 0.04 to 0.07 eV per atom from another program's in tests."], "values": {"formation energy": -2.493}, "minus_measured": {"formation energy": -0.073}, "volume_above_measured_percent": 0.1}, {"method": "r²SCAN+D3", "program": "our DFT code", "values": {"formation energy": -2.505}, "minus_measured": {"formation energy": -0.085}, "volume_above_measured_percent": -0.8, "vCPU_hours": 0.017, "longest_run": "Our DFT code, r²SCAN+D3 single point (3 atoms, 1,024 k-points): 4 s on 4 vCPUs (Intel Xeon)"}, {"method": "r²SCAN+D4", "program": "our DFT code", "values": {"formation energy": -2.517}, "minus_measured": {"formation energy": -0.097}, "volume_above_measured_percent": -0.7, "vCPU_hours": 0.01, "longest_run": "Our DFT code, r²SCAN+D4 single point (3 atoms, 6×6×6 k-mesh, spin-polarised): 2 s on 4 vCPUs (Intel Xeon)"}, {"method": "r²SCAN+rVV10", "program": "our DFT code", "values": {"formation energy": -2.529, "cohesive energy": 3.56}, "minus_measured": {"formation energy": -0.109, "cohesive energy": 0.21}, "volume_above_measured_percent": -1.3, "vCPU_hours": 0.022, "longest_run": "Our DFT code, r²SCAN+rVV10 relaxation (3 atoms, 6×6×6 k-mesh, 4 steps): 11 s on 4 vCPUs (Intel Xeon)"}, {"method": "r²SCAN-L", "program": "VASP 6.6.1", "notes": ["In our tests this functional took one or more elements, which it isn't run on, to energies that seem too low by over 0.1 eV per atom. A compound could do the same."], "values": {"formation energy": -2.391}, "minus_measured": {"formation energy": 0.029}, "volume_above_measured_percent": 1.1}, {"method": "SCAN", "program": "VASP 6.6.1", "values": {"formation energy": -2.476}, "minus_measured": {"formation energy": -0.056}, "volume_above_measured_percent": -0.4}], "hybrid functionals": [{"method": "B3LYP", "program": "our DFT code", "values": {"formation energy": -2.408}, "minus_measured": {"formation energy": 0.012}, "volume_above_measured_percent": 4.1, "vCPU_hours": 0.08, "longest_run": "Our DFT code, B3LYP single point with band energies (3 atoms, 5×5×5 k-mesh, bands at 1 k-point): 9 s on 16 vCPUs (Intel Xeon)"}, {"method": "HSE06", "program": "our DFT code", "values": {"formation energy": -2.318}, "minus_measured": {"formation energy": 0.102}, "volume_above_measured_percent": 1.7, "vCPU_hours": 0.13, "longest_run": "Our DFT code, HSE06 relaxation (3 atoms, 4×4×4 k-mesh, 4 steps): 18 s on 16 vCPUs (Intel Xeon)"}, {"method": "HSE06", "program": "VASP 6.6.1", "values": {"formation energy": -2.318}, "minus_measured": {"formation energy": 0.102}, "volume_above_measured_percent": 1.6}, {"method": "HSE06+D3", "program": "our DFT code", "values": {"formation energy": -2.311}, "minus_measured": {"formation energy": 0.109}, "volume_above_measured_percent": -0.6, "vCPU_hours": 0.086, "longest_run": "Our DFT code, r²SCAN+rVV10 relaxation (3 atoms, 6×6×6 k-mesh, 4 steps): 11 s on 4 vCPUs (Intel Xeon)"}, {"method": "HSEsol", "program": "our DFT code", "values": {"formation energy": -2.323}, "minus_measured": {"formation energy": 0.097}, "volume_above_measured_percent": -2.4, "vCPU_hours": 0.087, "longest_run": "Our DFT code, HSEsol single point with band energies (3 atoms, 5×5×5 k-mesh, bands at 1 k-point): 9 s on 16 vCPUs (Intel Xeon)"}, {"method": "PBE0", "program": "our DFT code", "values": {"formation energy": -2.331}, "minus_measured": {"formation energy": 0.089}, "volume_above_measured_percent": 1.4, "vCPU_hours": 0.061, "longest_run": "Our DFT code, PBE0 relaxation (3 atoms, 4×4×4 k-mesh, 4 steps): 6 s on 16 vCPUs (Intel Xeon)"}, {"method": "r²SCAN0", "program": "our DFT code", "values": {"formation energy": -2.575}, "minus_measured": {"formation energy": -0.155}, "volume_above_measured_percent": -1.6, "vCPU_hours": 0.053, "longest_run": "Our DFT code, r²SCAN0 relaxation (3 atoms, 4×4×4 k-mesh, 3 steps): 6 s on 16 vCPUs (Intel Xeon)"}, {"method": "r²SCANh", "program": "our DFT code", "values": {"formation energy": -2.527}, "minus_measured": {"formation energy": -0.107}, "volume_above_measured_percent": -0.7, "vCPU_hours": 0.11, "longest_run": "Our DFT code, r²SCANh relaxation (3 atoms, 4×4×4 k-mesh, 3 steps): 15 s on 16 vCPUs (Intel Xeon)"}], "the RPA": [{"method": "RPA", "program": "VASP 6.6.1", "structure_from": "r²SCAN", "uncertainty_of_the_calculation": {"formation energy": 0.03, "cohesive energy": 0.06}, "notes": ["The RPA's orbitals, r²SCAN's and not PBEsol's, were chosen here partly because they matched measured energies and volumes slightly better, in tests that may have included this crystal."], "values": {"formation energy": -2.37, "cohesive energy": 3.19}, "minus_measured": {"formation energy": 0.05, "cohesive energy": -0.16}}], "quantum Monte Carlo and coupled clusters": [{"method": "AFQMC", "program": "Our DFT code; VASP 6.6.1", "structure_from": "r²SCAN", "uncertainty_of_the_calculation": {"cohesive energy": 0.08}, "notes": ["Our DFT code calculated the energy by auxiliary-field quantum Monte Carlo (AFQMC) for the structure that r²SCAN relaxed, in a supercell of 6 atoms at one k-point, with a basis made from PBEsol's orbitals. VASP carried it to the infinite crystal by the random-phase approximation (RPA) on Hartree–Fock orbitals."], "values": {"cohesive energy": 3.44}, "minus_measured": {"cohesive energy": 0.09}}, {"method": "diffusion Monte Carlo", "program": "QMCPACK 4.4.0; Quantum ESPRESSO 7.5", "structure_from": "r²SCAN", "uncertainty_of_the_calculation": {"cohesive energy": 0.09}, "values": {"cohesive energy": 3.39}, "minus_measured": {"cohesive energy": 0.04}}]}, "without_a_value": [{"methods": ["AM05 in VASP"], "why": "It ran, and gave no value of this that we count. Its report says: Elemental F couldn't be calculated in AM05, so there is no formation energy."}]}